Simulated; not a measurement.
{"formula": "KCl", "space_group": "Fm-3m", "property": "cell", "units": {"volume": "Å³ per atom", "a": "Å"}, "notes": ["The measured volume is a single paper's, mostly at room temperature, and other papers' can differ from it by 1 or 2%.", "A calculated cell leaves out zero-point and thermal expansion, unless its method names them.", "The starting structure is a measured one from the Crystallography Open Database, with 2 atoms in the primitive cell.", "A method without structure_from relaxed the crystal itself. Its time sums all of its runs on this crystal, with any search of magnetic orders. A method with structure_from starts from that ground state, whose runs its time leaves out, and so does one with relaxed_again_from, which then relaxes the crystal by its own method. Runs on elements and free atoms, which many crystals share, are mostly left out too. Machines differ, so like runs' times can differ severalfold. K-points are counted before symmetry."], "measured": [{"quantity": "volume", "value": 31.08, "conditions": "at 298 K", "source": "Walker et al., American Mineralogist 89, 204, 2004; COD 9003112"}, {"quantity": "a", "value": 6.288, "conditions": "at 298 K", "source": "Walker et al., American Mineralogist 89, 204, 2004; COD 9003112"}], "calculated": {"the local density approximation": [{"method": "LDA", "program": "our DFT code", "values": {"volume": 28.05, "a": 6.076}, "minus_measured": {"volume": -3.03, "a": -0.212}, "volume_above_measured_percent": -9.8, "vCPU_hours": 0.012, "longest_run": "Our DFT code, LDA relaxation (2 atoms, 6×6×6 k-mesh, 5 steps): 4 s on 4 vCPUs (Intel Xeon)"}], "GGAs": [{"method": "AM05", "program": "VASP 6.6.1", "values": {"volume": 31.93, "a": 6.345}, "minus_measured": {"volume": 0.85, "a": 0.057}, "volume_above_measured_percent": 2.7}, {"method": "BLYP", "program": "our DFT code", "values": {"volume": 33.83, "a": 6.469}, "minus_measured": {"volume": 2.75, "a": 0.181}, "volume_above_measured_percent": 8.9, "vCPU_hours": 0.016, "longest_run": "Our DFT code, BLYP relaxation (2 atoms, 5×5×5 k-mesh, 5 steps): 4 s on 4 vCPUs (Intel Xeon)"}, {"method": "PBE", "program": "our DFT code", "values": {"volume": 32.43, "a": 6.378}, "minus_measured": {"volume": 1.35, "a": 0.09}, "volume_above_measured_percent": 4.4, "vCPU_hours": 0.012, "longest_run": "Our DFT code, PBE relaxation (2 atoms, 5×5×5 k-mesh, 4 steps): 5 s on 4 vCPUs (Intel Xeon)"}, {"method": "PBEsol", "program": "our DFT code", "values": {"volume": 30.41, "a": 6.243}, "minus_measured": {"volume": -0.67, "a": -0.045}, "volume_above_measured_percent": -2.1, "vCPU_hours": 0.011, "longest_run": "Our DFT code, PBEsol single point (2 atoms, 5×5×5 k-mesh, spin-polarised): 3 s on 4 vCPUs (Intel Xeon)"}, {"method": "revPBE", "program": "our DFT code", "values": {"volume": 35.16, "a": 6.552}, "minus_measured": {"volume": 4.08, "a": 0.264}, "volume_above_measured_percent": 13.1, "vCPU_hours": 0.021, "longest_run": "Our DFT code, revPBE relaxation (2 atoms, 5×5×5 k-mesh, 5 steps): 6 s on 4 vCPUs (Intel Xeon)"}, {"method": "RPBE", "program": "our DFT code", "values": {"volume": 35.65, "a": 6.582}, "minus_measured": {"volume": 4.57, "a": 0.294}, "volume_above_measured_percent": 14.7, "vCPU_hours": 0.024, "longest_run": "Our DFT code, RPBE relaxation (2 atoms, 5×5×5 k-mesh, 5 steps): 6 s on 4 vCPUs (Intel Xeon)"}, {"method": "PBEsol, at 300 K with vibrations, on the crystal relaxed again in that", "program": "Our DFT code; the learned potential PET-OMAD; the learned potential PET-MAD; the learned potential PET-OMat", "relaxed_again_from": "r²SCAN+rVV10", "calculation": "quasi-harmonic phonons", "notes": ["Learned potentials only chose its wavevectors and screened its stability."], "values": {"volume": 31.58}, "details": {"volume": "and 30.43 without them"}, "minus_measured": {"volume": 0.5}, "vCPU_hours": 0.22, "longest_run": "Our DFT code, PBEsol single point (8 atoms, 45 k-points): 11 s on 4 vCPUs (Intel Xeon)"}], "GGAs with dispersion forces": [{"method": "BEEF-vdW", "program": "VASP 6.6.1", "values": {"volume": 33.33, "a": 6.436}, "minus_measured": {"volume": 2.25, "a": 0.148}, "volume_above_measured_percent": 7.2}, {"method": "optB86b-vdW", "program": "VASP 6.6.1", "values": {"volume": 30.52, "a": 6.25}, "minus_measured": {"volume": -0.56, "a": -0.038}, "volume_above_measured_percent": -1.8}, {"method": "optB88-vdW", "program": "VASP 6.6.1", "values": {"volume": 30.49, "a": 6.248}, "minus_measured": {"volume": -0.59, "a": -0.04}, "volume_above_measured_percent": -1.9}, {"method": "PBE+D3", "program": "our DFT code", "values": {"volume": 30.73, "a": 6.264}, "minus_measured": {"volume": -0.35, "a": -0.024}, "volume_above_measured_percent": -1.1, "vCPU_hours": 0.012, "longest_run": "Our DFT code, PBE+D3 single point (2 atoms, 5×5×5 k-mesh, spin-polarised): 4 s on 4 vCPUs (Intel Xeon)"}, {"method": "rev-vdW-DF2", "program": "VASP 6.6.1", "values": {"volume": 30.68, "a": 6.261}, "minus_measured": {"volume": -0.4, "a": -0.027}, "volume_above_measured_percent": -1.3}, {"method": "revPBE+D3", "program": "our DFT code", "values": {"volume": 31.59, "a": 6.323}, "minus_measured": {"volume": 0.51, "a": 0.035}, "volume_above_measured_percent": 1.7, "vCPU_hours": 0.011, "longest_run": "Our DFT code, revPBE+D3 single point with band energies (2 atoms, 5×5×5 k-mesh, bands at 47 k-points): 3 s on 4 vCPUs (Intel Xeon)"}, {"method": "rVV10", "program": "VASP 6.6.1", "values": {"volume": 30.33, "a": 6.237}, "minus_measured": {"volume": -0.75, "a": -0.051}, "volume_above_measured_percent": -2.4}, {"method": "vdW-DF-cx", "program": "VASP 6.6.1", "values": {"volume": 31.15, "a": 6.293}, "minus_measured": {"volume": 0.07, "a": 0.005}, "volume_above_measured_percent": 0.2}, {"method": "vdW-DF2", "program": "VASP 6.6.1", "values": {"volume": 31.95, "a": 6.346}, "minus_measured": {"volume": 0.87, "a": 0.058}, "volume_above_measured_percent": 2.8}, {"method": "vdW-DF3-opt2", "program": "VASP 6.6.1", "values": {"volume": 30.12, "a": 6.223}, "minus_measured": {"volume": -0.96, "a": -0.065}, "volume_above_measured_percent": -3.1}], "meta-GGAs": [{"method": "LAK", "program": "VASP 6.6.1", "values": {"volume": 30.12, "a": 6.223}, "minus_measured": {"volume": -0.96, "a": -0.065}, "volume_above_measured_percent": -3.1}, {"method": "MS2", "program": "VASP 6.6.1", "values": {"volume": 31.12, "a": 6.291}, "minus_measured": {"volume": 0.04, "a": 0.003}, "volume_above_measured_percent": 0.1}, {"method": "revTPSS", "program": "VASP 6.6.1", "values": {"volume": 32.21, "a": 6.364}, "minus_measured": {"volume": 1.13, "a": 0.076}, "volume_above_measured_percent": 3.7}, {"method": "r²SCAN", "program": "our DFT code", "values": {"volume": 31.12, "a": 6.291}, "minus_measured": {"volume": 0.04, "a": 0.003}, "volume_above_measured_percent": 0.1, "vCPU_hours": 0.0078, "longest_run": "Our DFT code, r²SCAN single point (2 atoms, 5×5×5 k-mesh, spin-polarised): 2 s on 4 vCPUs (Intel Xeon 6975P-C)"}, {"method": "r²SCAN", "program": "VASP 6.6.1", "values": {"volume": 31.09, "a": 6.289}, "minus_measured": {"volume": 0.01, "a": 0.001}, "volume_above_measured_percent": 0.0}, {"method": "r²SCAN+D3", "program": "our DFT code", "values": {"volume": 30.35, "a": 6.238}, "minus_measured": {"volume": -0.73, "a": -0.05}, "volume_above_measured_percent": -2.4, "vCPU_hours": 0.034, "longest_run": "Our DFT code, r²SCAN+D3 relaxation (2 atoms, 5×5×5 k-mesh, 4 steps): 17 s on 4 vCPUs (Intel Xeon)"}, {"method": "r²SCAN+D4", "program": "our DFT code", "values": {"volume": 30.8, "a": 6.269}, "minus_measured": {"volume": -0.28, "a": -0.019}, "volume_above_measured_percent": -0.9, "vCPU_hours": 0.021, "longest_run": "Our DFT code, r²SCAN+D4 single point (2 atoms, 5×5×5 k-mesh, spin-polarised): 6 s on 4 vCPUs (Intel Xeon)"}, {"method": "r²SCAN+rVV10", "program": "our DFT code", "values": {"volume": 30.29, "a": 6.234}, "minus_measured": {"volume": -0.79, "a": -0.054}, "volume_above_measured_percent": -2.5, "vCPU_hours": 0.018, "longest_run": "Our DFT code, r²SCAN+rVV10 relaxation (2 atoms, 5×5×5 k-mesh, 4 steps): 6 s on 4 vCPUs (Intel Xeon)"}, {"method": "r²SCAN-L", "program": "VASP 6.6.1", "values": {"volume": 30.46, "a": 6.246}, "minus_measured": {"volume": -0.62, "a": -0.042}, "volume_above_measured_percent": -2.0}, {"method": "SCAN", "program": "VASP 6.6.1", "values": {"volume": 30.46, "a": 6.246}, "minus_measured": {"volume": -0.62, "a": -0.042}, "volume_above_measured_percent": -2.0}, {"method": "r²SCAN+rVV10, at 300 K with vibrations", "program": "Our DFT code; the learned potential PET-OMAD; the learned potential PET-MAD; the learned potential PET-OMat", "structure_from": "r²SCAN+rVV10", "calculation": "quasi-harmonic phonons", "notes": ["Learned potentials only chose its wavevectors and screened its stability."], "values": {"volume": 31.25}, "details": {"volume": "and 30.29 without them"}, "minus_measured": {"volume": 0.17}, "vCPU_hours": 8.0, "longest_run": "Our DFT code, r²SCAN+rVV10 single point (12 atoms, 30 k-points): 6.9 min on 4 vCPUs (Intel Xeon)"}], "hybrid functionals": [{"method": "B3LYP", "program": "our DFT code", "values": {"volume": 32.75, "a": 6.399}, "minus_measured": {"volume": 1.67, "a": 0.111}, "volume_above_measured_percent": 5.4, "vCPU_hours": 0.18, "longest_run": "Our DFT code, B3LYP relaxation (2 atoms, 4×4×4 k-mesh, 4 steps): 30 s on 16 vCPUs (Intel Xeon)"}, {"method": "HSE06", "program": "our DFT code", "values": {"volume": 31.91, "a": 6.344}, "minus_measured": {"volume": 0.83, "a": 0.056}, "volume_above_measured_percent": 2.7, "vCPU_hours": 0.073, "longest_run": "Our DFT code, HSE06 relaxation (2 atoms, 4×4×4 k-mesh, 4 steps): 8 s on 16 vCPUs (Intel Xeon)"}, {"method": "HSE06+D3", "program": "our DFT code", "values": {"volume": 29.71, "a": 6.194}, "minus_measured": {"volume": -1.37, "a": -0.094}, "volume_above_measured_percent": -4.4, "vCPU_hours": 0.12, "longest_run": "Our DFT code, HSE06+D3 relaxation (2 atoms, 4×4×4 k-mesh, 4 steps): 13 s on 16 vCPUs (Intel Xeon)"}, {"method": "HSEsol", "program": "our DFT code", "values": {"volume": 30.37, "a": 6.24}, "minus_measured": {"volume": -0.71, "a": -0.048}, "volume_above_measured_percent": -2.3, "vCPU_hours": 0.11, "longest_run": "Our DFT code, HSEsol relaxation (2 atoms, 4×4×4 k-mesh, 4 steps): 18 s on 16 vCPUs (Intel Xeon)"}, {"method": "PBE0", "program": "our DFT code", "values": {"volume": 31.86, "a": 6.34}, "minus_measured": {"volume": 0.78, "a": 0.052}, "volume_above_measured_percent": 2.5, "vCPU_hours": 0.22, "longest_run": "Our DFT code, PBE0 relaxation (2 atoms, 4×4×4 k-mesh, 4 steps): 41 s on 16 vCPUs (Intel Xeon)"}, {"method": "r²SCAN0", "program": "our DFT code", "values": {"volume": 31.12, "a": 6.291}, "minus_measured": {"volume": 0.04, "a": 0.003}, "volume_above_measured_percent": 0.1, "vCPU_hours": 0.098, "longest_run": "Our DFT code, r²SCAN0 relaxation (2 atoms, 4×4×4 k-mesh, 2 steps): 17 s on 16 vCPUs (Intel Xeon)"}, {"method": "r²SCANh", "program": "our DFT code", "values": {"volume": 31.12, "a": 6.291}, "minus_measured": {"volume": 0.04, "a": 0.003}, "volume_above_measured_percent": 0.1, "vCPU_hours": 0.08, "longest_run": "Our DFT code, r²SCANh relaxation (2 atoms, 4×4×4 k-mesh, 2 steps): 9 s on 16 vCPUs (Intel Xeon)"}], "quantum Monte Carlo and coupled clusters": [{"method": "AFQMC", "program": "Our DFT code; VASP 6.6.1", "structure_from": "r²SCAN+rVV10", "calculation": "AFQMC on the volume", "qualified_as": {"volume": "in a supercell of 8 atoms, carried to the infinite crystal by the RPA"}, "uncertainty_of_the_calculation": {"volume": 0.39}, "notes": ["Our DFT code calculated the energy by auxiliary-field quantum Monte Carlo (AFQMC) at 27.41, 30.29 and 33.47 Å³ per atom, in a supercell of 8 atoms at one k-point, with a basis made from PBEsol's orbitals. VASP carried it to the infinite crystal by the random-phase approximation (RPA) on Hartree–Fock orbitals."], "values": {"volume": 30.13}, "minus_measured": {"volume": -0.95}}]}, "without_a_value": [{"methods": ["OFR2 in VASP"], "why": "Our set-up doesn't run it."}]}